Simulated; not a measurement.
{"formula": "CoPdO2", "space_group": "R-3m", "property": "magnetic order and moments", "units": {}, "notes": ["The starting structure is a calculated one from the Materials Project, with 4 atoms in the primitive cell.", "The ground states with a U are in r²SCAN+U (U = 2.3 eV on Co) and PBE+U (U = 3.32 eV on Co).", "A method without structure_from relaxed the crystal itself. Its time sums all of its runs on this crystal, with any search of magnetic orders. A method with structure_from starts from that ground state, whose runs its time leaves out, and so does one with relaxed_again_from, which then relaxes the crystal by its own method. Runs on elements and free atoms, which many crystals share, are mostly left out too. Machines differ, so like runs' times can differ severalfold. K-points are counted before symmetry."], "measured": [{"quantity": "magnetic order", "value": "none", "conditions": "by magnetic susceptibility and heat capacity, on aligned single crystals", "source": "Takatsu et al., arXiv:1307.6503, 2013"}], "calculated": {"the local density approximation": [{"method": "LDA, among collinear orders", "program": "our DFT code", "values": {"magnetic order": "none"}, "vCPU_hours": 0.13, "longest_run": "Our DFT code, LDA relaxation (4 atoms, 1,323 k-points, 5 steps): 9 s on 4 vCPUs (Intel Xeon)"}], "GGAs": [{"method": "AM05, among collinear orders", "program": "VASP 6.6.1", "values": {"magnetic order": "none"}}, {"method": "BLYP, among collinear orders", "program": "our DFT code", "values": {"magnetic order": "none"}, "vCPU_hours": 0.27, "longest_run": "Our DFT code, BLYP single point (8 atoms, 200 k-points, spin-polarised, light settings): 20 s on 4 vCPUs (Intel Xeon)"}, {"method": "PBE, among collinear orders", "program": "our DFT code", "values": {"magnetic order": "none"}, "vCPU_hours": 0.24, "longest_run": "Our DFT code, PBE relaxation (4 atoms, 1,323 k-points, spin-polarised, 5 steps): 17 s on 4 vCPUs (Intel Xeon)"}, {"method": "PBEsol, among collinear orders", "program": "our DFT code", "values": {"magnetic order": "none"}, "vCPU_hours": 0.25, "longest_run": "Our DFT code, PBEsol single point with band energies (4 atoms, 1,323 k-points, bands at 582 k-points): 15 s on 4 vCPUs (Intel Xeon)"}, {"method": "revPBE, among collinear orders", "program": "our DFT code", "values": {"magnetic order": "none"}, "vCPU_hours": 0.23, "longest_run": "Our DFT code, revPBE single point (8 atoms, 200 k-points, spin-polarised, light settings): 17 s on 4 vCPUs (Intel Xeon)"}, {"method": "RPBE, among collinear orders", "program": "our DFT code", "values": {"magnetic order": "none"}, "vCPU_hours": 0.29, "longest_run": "Our DFT code, RPBE single point (8 atoms, 216 k-points, spin-polarised, light settings): 18 s on 4 vCPUs (Intel Xeon)"}], "GGAs with dispersion forces": [{"method": "BEEF-vdW, among collinear orders", "program": "VASP 6.6.1", "values": {"magnetic order": "none"}}, {"method": "optB86b-vdW, among collinear orders", "program": "VASP 6.6.1", "values": {"magnetic order": "none"}}, {"method": "optB88-vdW, among collinear orders", "program": "VASP 6.6.1", "values": {"magnetic order": "none"}}, {"method": "PBE+D3, among collinear orders", "program": "our DFT code", "values": {"magnetic order": "none"}, "vCPU_hours": 0.24, "longest_run": "Our DFT code, PBE+D3 single point (8 atoms, 200 k-points, spin-polarised, light settings): 15 s on 4 vCPUs (Intel Xeon)"}, {"method": "rev-vdW-DF2, among collinear orders", "program": "VASP 6.6.1", "values": {"magnetic order": "none"}}, {"method": "revPBE+D3, among collinear orders", "program": "our DFT code", "values": {"magnetic order": "none"}, "vCPU_hours": 0.27, "longest_run": "Our DFT code, revPBE+D3 relaxation (4 atoms, 1,323 k-points, spin-polarised, 6 steps): 15 s on 4 vCPUs (AMD EPYC)"}, {"method": "rVV10, among collinear orders", "program": "VASP 6.6.1", "values": {"magnetic order": "none"}}, {"method": "vdW-DF-cx, among collinear orders", "program": "VASP 6.6.1", "values": {"magnetic order": "none"}}, {"method": "vdW-DF2, among collinear orders", "program": "VASP 6.6.1", "values": {"magnetic order": "none"}}, {"method": "vdW-DF3-opt2, among collinear orders", "program": "VASP 6.6.1", "values": {"magnetic order": "none"}}], "meta-GGAs": [{"method": "LAK, among collinear orders", "program": "VASP 6.6.1", "values": {"magnetic order": "none"}}, {"method": "MS2, among collinear orders", "program": "VASP 6.6.1", "values": {"magnetic order": "none"}}, {"method": "revTPSS, among collinear orders", "program": "VASP 6.6.1", "values": {"magnetic order": "none"}}, {"method": "r²SCAN+D3, among collinear orders", "program": "our DFT code", "values": {"magnetic order": "none"}, "vCPU_hours": 0.34, "longest_run": "Our DFT code, r²SCAN+D3 single point (8 atoms, 200 k-points, spin-polarised, light settings): 14 s on 4 vCPUs (Intel Xeon)"}, {"method": "r²SCAN+D4, among collinear orders", "program": "our DFT code", "values": {"magnetic order": "none"}, "vCPU_hours": 0.53, "longest_run": "Our DFT code, r²SCAN+D4 relaxation (4 atoms, 5,776 k-points, spin-polarised, 4 steps): 45 s on 16 vCPUs (Intel Xeon)"}, {"method": "r²SCAN+rVV10, among collinear orders", "program": "our DFT code", "values": {"magnetic order": "none"}, "vCPU_hours": 0.32, "longest_run": "Our DFT code, r²SCAN+rVV10 single point with band energies (4 atoms, 1,323 k-points, bands at 582 k-points): 17 s on 4 vCPUs (Intel Xeon)"}, {"method": "r²SCAN, among collinear orders", "program": "our DFT code", "values": {"magnetic order": "none"}, "vCPU_hours": 0.8, "longest_run": "Our DFT code, r²SCAN relaxation (4 atoms, 6,125 k-points, spin-polarised, 7 steps): 56 s on 16 vCPUs (AMD EPYC)"}, {"method": "r²SCAN, among collinear orders", "program": "VASP 6.6.1", "values": {"magnetic order": "none"}}], "functionals with a Hubbard U": [{"method": "PBE+U, among collinear orders", "program": "our DFT code", "values": {"magnetic order": "none"}, "vCPU_hours": 0.75, "longest_run": "Our DFT code, PBE+U relaxation (4 atoms, 5,324 k-points, spin-polarised, 5 steps): 50 s on 16 vCPUs (Intel Xeon)"}, {"method": "r²SCAN+U, among collinear orders", "program": "our DFT code", "values": {"magnetic order": "none"}, "vCPU_hours": 2.1, "longest_run": "Our DFT code, r²SCAN+U relaxation (8 atoms, 560 k-points, spin-polarised, 8 steps): 97 s on 16 vCPUs (Intel Xeon)"}], "hybrid functionals": [{"method": "B3LYP, among a few collinear orders from r²SCAN's search", "program": "our DFT code", "values": {"magnetic order": "none"}, "vCPU_hours": 2.7, "longest_run": "Our DFT code, B3LYP relaxation (4 atoms, 675 k-points, 5 steps): 2.5 min on 16 vCPUs (AMD EPYC)"}, {"method": "HSE06+D3, among a few collinear orders from r²SCAN's search", "program": "our DFT code", "values": {"magnetic order": "none"}, "vCPU_hours": 3.5, "longest_run": "Our DFT code, HSE06+D3 single point (4 atoms, 675 k-points, spin-polarised): 4.8 min on 16 vCPUs (Intel Xeon)"}, {"method": "HSE06, among a few collinear orders from r²SCAN's search", "program": "our DFT code", "values": {"magnetic order": "none"}, "vCPU_hours": 2.6, "longest_run": "Our DFT code, HSE06 single point (4 atoms, 675 k-points): 1.8 min on 16 vCPUs (Intel Xeon)"}, {"method": "HSEsol, among a few collinear orders from r²SCAN's search", "program": "our DFT code", "values": {"magnetic order": "none"}, "vCPU_hours": 3.9, "longest_run": "Our DFT code, HSEsol single point (4 atoms, 675 k-points, spin-polarised): 4.4 min on 16 vCPUs (AMD EPYC)"}, {"method": "PBE0, among a few collinear orders from r²SCAN's search", "program": "our DFT code", "values": {"magnetic order": "none"}, "vCPU_hours": 2.8, "longest_run": "Our DFT code, PBE0 single point (4 atoms, 675 k-points, spin-polarised): 2.6 min on 16 vCPUs (Intel Xeon)"}, {"method": "r²SCAN0, among a few collinear orders from r²SCAN's search", "program": "our DFT code", "values": {"magnetic order": "none"}, "vCPU_hours": 4.3, "longest_run": "Our DFT code, r²SCAN0 relaxation (4 atoms, 675 k-points, 5 steps): 6.6 min on 16 vCPUs (Intel Xeon)"}, {"method": "r²SCANh, among a few collinear orders from r²SCAN's search", "program": "our DFT code", "values": {"magnetic order": "none"}, "vCPU_hours": 3.6, "longest_run": "Our DFT code, r²SCANh single point (4 atoms, 675 k-points, spin-polarised): 4.3 min on 16 vCPUs (Intel Xeon)"}]}, "without_a_value": [{"methods": ["SCAN in VASP"], "why": "Our set-up doesn't run it."}, {"methods": ["OFR2 in VASP"], "why": "Our set-up doesn't run it."}]}